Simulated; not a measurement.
{"formula": "YAl3", "space_group": "P6_3/mmc", "property": "formation and cohesive energy", "units": {"formation energy": "eV per atom", "cohesive energy": "eV per atom"}, "notes": ["A measured enthalpy of formation is usually for about 298 K, and from the elements in their standard states. It includes zero-point motion and the heat that the compound and its elements take up from 0 K, which a calculated formation energy leaves out.", "The starting structure is a calculated one from the Materials Project, with 8 atoms in the primitive cell.", "A method without structure_from relaxed the crystal itself. Its time sums all of its runs on this crystal, with any search of magnetic orders. A method with structure_from starts from that ground state, whose runs its time leaves out, and so does one with relaxed_again_from, which then relaxes the crystal by its own method. Runs on elements and free atoms, which many crystals share, are mostly left out too. Machines differ, so like runs' times can differ severalfold. K-points are counted before symmetry."], "measured": [{"quantity": "enthalpy of formation", "value": -0.481, "conditions": "give or take 0.019, at 298 K, by high-temperature Calvet calorimetry, taken here to be of the form with space group P6_3/mmc", "source": "quoted by Gilev et al., 2021"}, {"quantity": "cohesive energy", "value": 4.14, "conditions": "as an enthalpy, which we made from the first enthalpy of formation above and the elements' measured enthalpies of atomisation at 298 K", "source": "for the elements, Li, A Compendium of Geochemistry, 2000, Table I-2, mostly from the NBS tables of 1982; Cox et al., CODATA Key Values for Thermodynamics, 1989", "remark": "Vibrations, and the free atoms' spin–orbit coupling, usually put such a value below the cohesive energy that is calculated without them, most of all with light or with heavy elements."}], "calculated": {"learned potentials": [{"method": "MACE-MPA-0 (a learned potential that was trained on PBE), at its own relaxed structure and not DFT's", "program": "UPET 0.3.1; MACE 0.3.16; ASE 3.30", "values": {"formation energy": -0.443}, "minus_measured": {"formation energy": 0.038}, "vCPU_hours": 0.38, "longest_run": "The learned potentials MACE-MPA-0, PET-MAD, PET-OMat and PET-OMATPES, relaxation in each (16 atoms): 42 s on 4 vCPUs (AMD EPYC)", "time_is_shared_with": ["PET-MAD", "PET-OMATPES", "PET-OMat"]}, {"method": "PET-MAD (a learned potential that was trained on r²SCAN), at its own relaxed structure and not DFT's", "program": "UPET 0.3.1; MACE 0.3.16; ASE 3.30", "values": {"formation energy": -0.467}, "minus_measured": {"formation energy": 0.014}, "vCPU_hours": 0.38, "longest_run": "The learned potentials MACE-MPA-0, PET-MAD, PET-OMat and PET-OMATPES, relaxation in each (16 atoms): 42 s on 4 vCPUs (AMD EPYC)", "time_is_shared_with": ["PET-OMATPES", "PET-OMat", "MACE-MPA-0"]}, {"method": "PET-OMat (a learned potential that was trained on PBE), at its own relaxed structure and not DFT's", "program": "UPET 0.3.1; MACE 0.3.16; ASE 3.30", "values": {"formation energy": -0.435}, "minus_measured": {"formation energy": 0.046}, "vCPU_hours": 0.38, "longest_run": "The learned potentials MACE-MPA-0, PET-MAD, PET-OMat and PET-OMATPES, relaxation in each (16 atoms): 42 s on 4 vCPUs (AMD EPYC)", "time_is_shared_with": ["PET-MAD", "PET-OMATPES", "MACE-MPA-0"]}, {"method": "PET-OMATPES (a learned potential that was trained on r²SCAN), at its own relaxed structure and not DFT's", "program": "UPET 0.3.1; MACE 0.3.16; ASE 3.30", "values": {"formation energy": -0.465}, "minus_measured": {"formation energy": 0.016}, "vCPU_hours": 0.38, "longest_run": "The learned potentials MACE-MPA-0, PET-MAD, PET-OMat and PET-OMATPES, relaxation in each (16 atoms): 42 s on 4 vCPUs (AMD EPYC)", "time_is_shared_with": ["PET-MAD", "PET-OMat", "MACE-MPA-0"]}], "the local density approximation": [{"method": "LDA", "program": "our DFT code", "notes": ["Its PAW files were made for PBE, and in tests two programs' LDA formation energies typically differed by 0.01 eV per atom, and by 0.02 in oxides."], "values": {"formation energy": -0.469}, "minus_measured": {"formation energy": 0.012}, "vCPU_hours": 0.039, "longest_run": "Our DFT code, LDA single point with band energies (8 atoms, 441 k-points, bands at 152 k-points): 7 s on 4 vCPUs (AMD EPYC)"}], "GGAs": [{"method": "BLYP", "program": "our DFT code", "values": {"formation energy": -0.47}, "minus_measured": {"formation energy": 0.011}, "vCPU_hours": 0.038, "longest_run": "Our DFT code, BLYP relaxation (8 atoms, 704 k-points, 4 steps): 7 s on 4 vCPUs (AMD EPYC)"}, {"method": "PBE", "program": "VASP 6.6.1", "values": {"formation energy": -0.444}, "minus_measured": {"formation energy": 0.037}}, {"method": "PBE", "program": "our DFT code", "values": {"formation energy": -0.441}, "minus_measured": {"formation energy": 0.04}, "vCPU_hours": 0.037, "longest_run": "Our DFT code, PBE relaxation (8 atoms, 704 k-points, 5 steps): 7 s on 4 vCPUs (AMD EPYC)"}, {"method": "PBEsol", "program": "our DFT code", "values": {"formation energy": -0.452}, "minus_measured": {"formation energy": 0.029}, "vCPU_hours": 0.041, "longest_run": "Our DFT code, PBEsol relaxation (8 atoms, 704 k-points, 5 steps): 7 s on 4 vCPUs (AMD EPYC)"}, {"method": "PBEsol", "program": "VASP 6.6.1", "values": {"formation energy": -0.454}, "minus_measured": {"formation energy": 0.027}}, {"method": "revPBE", "program": "our DFT code", "values": {"formation energy": -0.432}, "minus_measured": {"formation energy": 0.049}, "vCPU_hours": 0.043, "longest_run": "Our DFT code, revPBE relaxation (8 atoms, 704 k-points, 5 steps): 7 s on 4 vCPUs (AMD EPYC)"}, {"method": "RPBE", "program": "our DFT code", "values": {"formation energy": -0.429}, "minus_measured": {"formation energy": 0.052}, "vCPU_hours": 0.038, "longest_run": "Our DFT code, RPBE relaxation (8 atoms, 704 k-points, 5 steps): 7 s on 4 vCPUs (AMD EPYC)"}], "GGAs with dispersion forces": [{"method": "BEEF-vdW", "program": "VASP 6.6.1", "values": {"formation energy": -0.443}, "minus_measured": {"formation energy": 0.038}}, {"method": "optB86b-vdW", "program": "VASP 6.6.1", "values": {"formation energy": -0.465}, "minus_measured": {"formation energy": 0.016}}, {"method": "PBE+D3", "program": "our DFT code", "values": {"formation energy": -0.448}, "minus_measured": {"formation energy": 0.033}, "vCPU_hours": 0.038, "longest_run": "Our DFT code, PBE+D3 relaxation (8 atoms, 288 k-points, 6 steps): 7 s on 4 vCPUs (AMD EPYC)"}, {"method": "rev-vdW-DF2", "program": "VASP 6.6.1", "values": {"formation energy": -0.463}, "minus_measured": {"formation energy": 0.018}}, {"method": "revPBE+D3", "program": "our DFT code", "values": {"formation energy": -0.441}, "minus_measured": {"formation energy": 0.04}, "vCPU_hours": 0.039, "longest_run": "Our DFT code, revPBE+D3 relaxation (8 atoms, 704 k-points, 5 steps): 7 s on 4 vCPUs (AMD EPYC)"}, {"method": "vdW-DF-cx", "program": "VASP 6.6.1", "values": {"formation energy": -0.462}, "minus_measured": {"formation energy": 0.019}}, {"method": "vdW-DF2", "program": "VASP 6.6.1", "values": {"formation energy": -0.458}, "minus_measured": {"formation energy": 0.023}}, {"method": "vdW-DF3-opt2", "program": "VASP 6.6.1", "values": {"formation energy": -0.465}, "minus_measured": {"formation energy": 0.016}}, {"method": "BEEF-vdW, with its ensemble's spread", "program": "VASP 6.6.1", "relaxed_again_from": "r²SCAN", "uncertainty_of_the_calculation": {"formation energy": 0.05}, "values": {"formation energy": -0.443}, "minus_measured": {"formation energy": 0.038}}], "meta-GGAs": [{"method": "LAK", "program": "VASP 6.6.1", "notes": ["Its formation energy is from hcp Y (space group P6_3/mmc, ferromagnetic in LAK, unlike the real metal) and fcc Al (space group Fm-3m)."], "values": {"formation energy": -0.452}, "minus_measured": {"formation energy": 0.029}}, {"method": "MS2", "program": "VASP 6.6.1", "notes": ["Its formation energy is from hcp Y (space group P6_3/mmc, ferromagnetic in MS2, unlike the real metal) and fcc Al (space group Fm-3m)."], "values": {"formation energy": -0.454}, "minus_measured": {"formation energy": 0.027}}, {"method": "revTPSS", "program": "VASP 6.6.1", "notes": ["In our tests this functional took one or more elements, which it isn't run on, to energies that seem too low by over 0.1 eV per atom. A compound could do the same."], "values": {"formation energy": -0.453}, "minus_measured": {"formation energy": 0.028}}, {"method": "r²SCAN", "program": "our DFT code", "notes": ["Its formation energy is from hcp Y (space group P6_3/mmc, ferromagnetic in r²SCAN, unlike the real metal; the moments lower it by about 40 meV per atom) and fcc Al (space group Fm-3m)."], "values": {"formation energy": -0.468, "cohesive energy": 4.19}, "minus_measured": {"formation energy": 0.013, "cohesive energy": 0.05}, "vCPU_hours": 0.051, "longest_run": "Our DFT code, r²SCAN single point with band energies (8 atoms, 441 k-points, bands at 148 k-points): 13 s on 4 vCPUs (Intel Xeon Platinum 8488C)"}, {"method": "r²SCAN", "program": "VASP 6.6.1", "notes": ["Its formation energy is from hcp Y (space group P6_3/mmc, ferromagnetic in r²SCAN, unlike the real metal; the moments lower it by about 40 meV per atom) and fcc Al (space group Fm-3m)."], "values": {"formation energy": -0.468, "cohesive energy": 4.2}, "minus_measured": {"formation energy": 0.013, "cohesive energy": 0.06}}, {"method": "r²SCAN", "program": "ABINIT 10.8.3", "notes": ["Its formation energy is from hcp Y (space group P6_3/mmc, ferromagnetic in r²SCAN, unlike the real metal; the moments lower it by about 40 meV per atom) and fcc Al (space group Fm-3m)."], "values": {"formation energy": -0.478}, "minus_measured": {"formation energy": 0.003}}, {"method": "r²SCAN+D3", "program": "our DFT code", "notes": ["Its formation energy is from hcp Y (space group P6_3/mmc, ferromagnetic in r²SCAN+D3, unlike the real metal; the moments lower it by about 40 meV per atom) and fcc Al (space group Fm-3m)."], "values": {"formation energy": -0.469}, "minus_measured": {"formation energy": 0.012}, "vCPU_hours": 0.067, "longest_run": "Our DFT code, r²SCAN+D3 single point (8 atoms, 288 k-points, spin-polarised, light settings): 8 s on 4 vCPUs (AMD EPYC)"}, {"method": "r²SCAN+D4", "program": "our DFT code", "notes": ["Its formation energy is from hcp Y (space group P6_3/mmc, ferromagnetic in r²SCAN+D4, unlike the real metal; the moments lower it by about 40 meV per atom) and fcc Al (space group Fm-3m)."], "values": {"formation energy": -0.465}, "minus_measured": {"formation energy": 0.016}, "vCPU_hours": 0.066, "longest_run": "Our DFT code, r²SCAN+D4 single point (8 atoms, 288 k-points, spin-polarised, light settings): 9 s on 4 vCPUs (AMD EPYC)"}, {"method": "r²SCAN+rVV10", "program": "our DFT code", "notes": ["Its formation energy is from hcp Y (space group P6_3/mmc, ferromagnetic in r²SCAN+rVV10, unlike the real metal; the moments lower it by about 40 meV per atom) and fcc Al (space group Fm-3m)."], "values": {"formation energy": -0.472, "cohesive energy": 4.37}, "minus_measured": {"formation energy": 0.009, "cohesive energy": 0.23}, "vCPU_hours": 0.11, "longest_run": "Our DFT code, r²SCAN+rVV10 relaxation (8 atoms, 288 k-points, 6 steps): 7 s on 16 vCPUs (Intel Xeon)"}, {"method": "SCAN", "program": "VASP 6.6.1", "notes": ["Its formation energy is from hcp Y (space group P6_3/mmc, ferromagnetic in SCAN, unlike the real metal) and fcc Al (space group Fm-3m)."], "values": {"formation energy": -0.463}, "minus_measured": {"formation energy": 0.018}}], "hybrid functionals": [{"method": "B3LYP", "program": "our DFT code", "notes": ["Its formation energy is from hcp Y (space group P6_3/mmc, antiferromagnetic in the lowest state that our search found in B3LYP, unlike the real metal) and fcc Al (space group Fm-3m)."], "values": {"formation energy": -0.533}, "minus_measured": {"formation energy": -0.052}, "vCPU_hours": 0.33, "longest_run": "Our DFT code, B3LYP relaxation (8 atoms, 96 k-points, 5 steps): 64 s on 16 vCPUs (Intel Xeon)"}, {"method": "HSE06", "program": "our DFT code", "notes": ["Its formation energy is from hcp Y (space group P6_3/mmc, ferromagnetic in the lowest state that our search found in HSE06, unlike the real metal; the moments lower it by about 50 meV per atom) and fcc Al (space group Fm-3m)."], "values": {"formation energy": -0.488}, "minus_measured": {"formation energy": -0.007}, "vCPU_hours": 0.27, "longest_run": "Our DFT code, HSE06 relaxation (8 atoms, 96 k-points, 5 steps): 49 s on 16 vCPUs (AMD EPYC)"}, {"method": "HSE06", "program": "VASP 6.6.1", "notes": ["Its formation energy is from hcp Y (space group P6_3/mmc, ferromagnetic in the lowest state that our search found in HSE06, unlike the real metal; the moments lower it by about 50 meV per atom) and fcc Al (space group Fm-3m)."], "values": {"formation energy": -0.487}, "minus_measured": {"formation energy": -0.006}}, {"method": "HSE06+D3", "program": "our DFT code", "notes": ["Its formation energy is from hcp Y (space group P6_3/mmc, antiferromagnetic in the lowest state that our search found in HSE06+D3, unlike the real metal) and fcc Al (space group Fm-3m)."], "values": {"formation energy": -0.509}, "minus_measured": {"formation energy": -0.028}, "vCPU_hours": 0.44, "longest_run": "Our DFT code, HSE06+D3 relaxation (8 atoms, 96 k-points, 5 steps): 78 s on 16 vCPUs (Intel Xeon)"}, {"method": "HSEsol", "program": "our DFT code", "notes": ["Its formation energy is from hcp Y (space group P6_3/mmc, ferromagnetic in the lowest state that our search found in HSEsol, unlike the real metal) and fcc Al (space group Fm-3m)."], "values": {"formation energy": -0.501}, "minus_measured": {"formation energy": -0.02}, "vCPU_hours": 0.26, "longest_run": "Our DFT code, HSEsol relaxation (8 atoms, 96 k-points, 5 steps): 49 s on 16 vCPUs (AMD EPYC)"}, {"method": "PBE0", "program": "our DFT code", "notes": ["Its formation energy is from hcp Y (space group P6_3/mmc, ferromagnetic in the lowest state that our search found in PBE0, unlike the real metal) and fcc Al (space group Fm-3m)."], "values": {"formation energy": -0.503}, "minus_measured": {"formation energy": -0.022}, "vCPU_hours": 0.37, "longest_run": "Our DFT code, PBE0 relaxation (8 atoms, 96 k-points, 4 steps): 74 s on 16 vCPUs (Intel Xeon)"}, {"method": "r²SCAN0", "program": "our DFT code", "notes": ["Its formation energy is from hcp Y (space group P6_3/mmc, antiferromagnetic in the lowest state that our search found in r²SCAN0, unlike the real metal) and fcc Al (space group Fm-3m)."], "values": {"formation energy": -0.502}, "minus_measured": {"formation energy": -0.021}, "vCPU_hours": 0.23, "longest_run": "Our DFT code, r²SCAN0 relaxation (8 atoms, 96 k-points, 4 steps): 41 s on 16 vCPUs (AMD EPYC)"}, {"method": "r²SCANh", "program": "our DFT code", "notes": ["Its formation energy is from hcp Y (space group P6_3/mmc, ferromagnetic in the lowest state that our search found in r²SCANh, unlike the real metal; the moments lower it by about 75 meV per atom) and fcc Al (space group Fm-3m)."], "values": {"formation energy": -0.483}, "minus_measured": {"formation energy": -0.002}, "vCPU_hours": 0.35, "longest_run": "Our DFT code, r²SCANh relaxation (8 atoms, 96 k-points, 4 steps): 68 s on 16 vCPUs (Intel Xeon)"}], "the RPA": [{"method": "RPA", "program": "VASP 6.6.1", "structure_from": "r²SCAN", "uncertainty_of_the_calculation": {"formation energy": 0.03, "cohesive energy": 0.08}, "notes": ["The RPA's orbitals, r²SCAN's and not PBEsol's, were chosen here partly because they matched measured energies and volumes slightly better, in tests that may have included this crystal."], "values": {"formation energy": -0.48, "cohesive energy": 3.97}, "minus_measured": {"formation energy": 0.0, "cohesive energy": -0.17}}]}, "without_a_value": [{"methods": ["AM05 in VASP"], "why": "Our set-up doesn't run it."}, {"methods": ["optB88-vdW in VASP"], "why": "Our set-up doesn't run it."}, {"methods": ["rVV10 in VASP"], "why": "It gave no result. The electrons did not reach self-consistency."}, {"methods": ["r²SCAN-L in VASP"], "why": "Our set-up doesn't run it."}, {"methods": ["OFR2 in VASP"], "why": "Our set-up doesn't run it."}, {"methods": ["AFQMC on cohesion, on r²SCAN in our DFT code"], "why": "Our set-up doesn't run it: As it's set up here, AFQMC walks closed shells at one k-point, so it takes only an insulator without moments, and this crystal isn't one."}, {"methods": ["diffusion Monte Carlo on cohesion, on r²SCAN in our DFT code"], "why": "Our set-up doesn't run it: As it's set up here, diffusion Monte Carlo takes only an insulator without moments, and this crystal isn't one."}]}